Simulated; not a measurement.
{"formula": "Li2In2GeSe6", "space_group": "Cc", "property": "cell", "units": {"volume": "Å³ per atom", "a": "Å", "b": "Å", "c": "Å", "β": "degrees"}, "notes": ["The measured volume is a single paper's, mostly at room temperature, and other papers' can differ from it by 1 or 2%.", "A calculated cell leaves out zero-point and thermal expansion, unless its method names them.", "The starting structure is a measured one from the Crystallography Open Database, with 22 atoms in the primitive cell.", "The measured cell has been carried to the calculated one's setting, which needn't be its paper's.", "A method without structure_from relaxed the crystal itself. Its time sums all of its runs on this crystal, with any search of magnetic orders. A method with structure_from starts from that ground state, whose runs its time leaves out, and so does one with relaxed_again_from, which then relaxes the crystal by its own method. Runs on elements and free atoms, which many crystals share, are mostly left out too. Machines differ, so like runs' times can differ severalfold. K-points are counted before symmetry."], "measured": [{"quantity": "volume", "value": 25.69, "conditions": "at an unlisted temperature", "source": "Yin et al., Inorganic Chemistry, 2012; COD 4329226"}, {"quantity": "a", "value": 12.723, "conditions": "at an unlisted temperature", "source": "Yin et al., Inorganic Chemistry, 2012; COD 4329226"}, {"quantity": "b", "value": 7.453, "conditions": "at an unlisted temperature", "source": "Yin et al., Inorganic Chemistry, 2012; COD 4329226"}, {"quantity": "c", "value": 12.67, "conditions": "at an unlisted temperature", "source": "Yin et al., Inorganic Chemistry, 2012; COD 4329226"}, {"quantity": "β", "value": 109.83, "conditions": "at an unlisted temperature", "source": "Yin et al., Inorganic Chemistry, 2012; COD 4329226"}], "calculated": {"the local density approximation": [{"method": "LDA", "program": "our DFT code", "values": {"volume": 24.31, "a": 12.518, "b": 7.316, "c": 12.478, "β": 110.59}, "minus_measured": {"volume": -1.38, "a": -0.205, "b": -0.137, "c": -0.192, "β": 0.76}, "volume_above_measured_percent": -5.3, "vCPU_hours": 0.46, "longest_run": "Our DFT code, LDA single point (22 atoms, 18 k-points, spin-polarised): 49 s on 4 vCPUs (Intel Xeon)"}], "GGAs": [{"method": "AM05", "program": "VASP 6.6.1", "values": {"volume": 26.3, "a": 12.793, "b": 7.553, "c": 12.731, "β": 109.83}, "minus_measured": {"volume": 0.61, "a": 0.07, "b": 0.1, "c": 0.061, "β": 0.0}, "volume_above_measured_percent": 2.4}, {"method": "BLYP", "program": "our DFT code", "values": {"volume": 29.51, "a": 13.332, "b": 7.812, "c": 13.242, "β": 109.7}, "minus_measured": {"volume": 3.82, "a": 0.609, "b": 0.359, "c": 0.572, "β": -0.13}, "volume_above_measured_percent": 14.9, "vCPU_hours": 0.36, "longest_run": "Our DFT code, BLYP single point (22 atoms, 64 k-points): 48 s on 4 vCPUs (AMD EPYC)"}, {"method": "PBE", "program": "VASP 6.6.1", "values": {"volume": 27.25, "a": 12.971, "b": 7.616, "c": 12.906, "β": 109.87}, "minus_measured": {"volume": 1.56, "a": 0.248, "b": 0.163, "c": 0.236, "β": 0.04}, "volume_above_measured_percent": 6.1}, {"method": "PBE", "program": "our DFT code", "values": {"volume": 27.26, "a": 12.982, "b": 7.619, "c": 12.896, "β": 109.89}, "minus_measured": {"volume": 1.57, "a": 0.259, "b": 0.166, "c": 0.226, "β": 0.06}, "volume_above_measured_percent": 6.1, "vCPU_hours": 0.39, "longest_run": "Our DFT code, PBE single point (22 atoms, 64 k-points): 45 s on 4 vCPUs (AMD EPYC)"}, {"method": "PBEsol", "program": "our DFT code", "values": {"volume": 25.45, "a": 12.669, "b": 7.463, "c": 12.626, "β": 110.3}, "minus_measured": {"volume": -0.24, "a": -0.054, "b": 0.01, "c": -0.044, "β": 0.47}, "volume_above_measured_percent": -0.9, "vCPU_hours": 0.44, "longest_run": "Our DFT code, PBEsol single point (22 atoms, 18 k-points, spin-polarised): 51 s on 4 vCPUs (Intel Xeon)"}, {"method": "PBEsol", "program": "VASP 6.6.1", "values": {"volume": 25.43, "a": 12.673, "b": 7.446, "c": 12.638, "β": 110.25}, "minus_measured": {"volume": -0.26, "a": -0.05, "b": -0.007, "c": -0.032, "β": 0.42}, "volume_above_measured_percent": -1.0}, {"method": "revPBE", "program": "our DFT code", "values": {"volume": 28.65, "a": 13.162, "b": 7.773, "c": 13.072, "β": 109.5}, "minus_measured": {"volume": 2.96, "a": 0.439, "b": 0.32, "c": 0.402, "β": -0.33}, "volume_above_measured_percent": 11.5, "vCPU_hours": 0.52, "longest_run": "Our DFT code, revPBE single point (22 atoms, 18 k-points, spin-polarised): 52 s on 4 vCPUs (Intel Xeon)"}, {"method": "RPBE", "program": "our DFT code", "values": {"volume": 29.02, "a": 13.222, "b": 7.798, "c": 13.132, "β": 109.42}, "minus_measured": {"volume": 3.33, "a": 0.499, "b": 0.345, "c": 0.462, "β": -0.41}, "volume_above_measured_percent": 13.0, "vCPU_hours": 0.56, "longest_run": "Our DFT code, RPBE single point (22 atoms, 18 k-points, spin-polarised): 52 s on 4 vCPUs (Intel Xeon)"}], "GGAs with dispersion forces": [{"method": "BEEF-vdW", "program": "VASP 6.6.1", "values": {"volume": 27.59, "a": 13.061, "b": 7.611, "c": 12.988, "β": 109.88}, "minus_measured": {"volume": 1.9, "a": 0.338, "b": 0.158, "c": 0.318, "β": 0.05}, "volume_above_measured_percent": 7.4}, {"method": "optB86b-vdW", "program": "VASP 6.6.1", "values": {"volume": 25.9, "a": 12.775, "b": 7.458, "c": 12.744, "β": 110.2}, "minus_measured": {"volume": 0.21, "a": 0.052, "b": 0.005, "c": 0.074, "β": 0.37}, "volume_above_measured_percent": 0.8}, {"method": "optB88-vdW", "program": "VASP 6.6.1", "values": {"volume": 26.36, "a": 12.856, "b": 7.496, "c": 12.827, "β": 110.25}, "minus_measured": {"volume": 0.67, "a": 0.133, "b": 0.043, "c": 0.157, "β": 0.42}, "volume_above_measured_percent": 2.6}, {"method": "PBE+D3", "program": "our DFT code", "values": {"volume": 25.14, "a": 12.682, "b": 7.363, "c": 12.652, "β": 110.57}, "minus_measured": {"volume": -0.55, "a": -0.041, "b": -0.09, "c": -0.018, "β": 0.74}, "volume_above_measured_percent": -2.1, "vCPU_hours": 0.36, "longest_run": "Our DFT code, PBE+D3 single point (22 atoms, 75 k-points): 48 s on 4 vCPUs (AMD EPYC)"}, {"method": "rev-vdW-DF2", "program": "VASP 6.6.1", "values": {"volume": 26.01, "a": 12.797, "b": 7.466, "c": 12.763, "β": 110.22}, "minus_measured": {"volume": 0.32, "a": 0.074, "b": 0.013, "c": 0.093, "β": 0.39}, "volume_above_measured_percent": 1.3}, {"method": "revPBE+D3", "program": "our DFT code", "values": {"volume": 24.36, "a": 12.572, "b": 7.247, "c": 12.588, "β": 110.83}, "minus_measured": {"volume": -1.33, "a": -0.151, "b": -0.206, "c": -0.082, "β": 1.0}, "volume_above_measured_percent": -5.2, "vCPU_hours": 0.41, "longest_run": "Our DFT code, revPBE+D3 single point (22 atoms, 75 k-points): 48 s on 4 vCPUs (AMD EPYC)"}, {"method": "rVV10", "program": "VASP 6.6.1", "values": {"volume": 26.74, "a": 12.953, "b": 7.517, "c": 12.901, "β": 110.49}, "minus_measured": {"volume": 1.05, "a": 0.23, "b": 0.064, "c": 0.231, "β": 0.66}, "volume_above_measured_percent": 4.1}, {"method": "vdW-DF-cx", "program": "VASP 6.6.1", "values": {"volume": 25.54, "a": 12.698, "b": 7.438, "c": 12.678, "β": 110.22}, "minus_measured": {"volume": -0.15, "a": -0.025, "b": -0.015, "c": 0.008, "β": 0.39}, "volume_above_measured_percent": -0.6}, {"method": "vdW-DF2", "program": "VASP 6.6.1", "values": {"volume": 29.03, "a": 13.315, "b": 7.72, "c": 13.246, "β": 110.26}, "minus_measured": {"volume": 3.34, "a": 0.592, "b": 0.267, "c": 0.576, "β": 0.43}, "volume_above_measured_percent": 13.0}, {"method": "vdW-DF3-opt2", "program": "VASP 6.6.1", "values": {"volume": 25.74, "a": 12.757, "b": 7.438, "c": 12.728, "β": 110.28}, "minus_measured": {"volume": 0.05, "a": 0.034, "b": -0.015, "c": 0.058, "β": 0.45}, "volume_above_measured_percent": 0.2}], "meta-GGAs": [{"method": "LAK", "program": "VASP 6.6.1", "values": {"volume": 27.7, "a": 13.071, "b": 7.62, "c": 13.01, "β": 109.88}, "minus_measured": {"volume": 2.01, "a": 0.348, "b": 0.167, "c": 0.34, "β": 0.05}, "volume_above_measured_percent": 7.8}, {"method": "MS2", "program": "VASP 6.6.1", "values": {"volume": 26.08, "a": 12.793, "b": 7.495, "c": 12.712, "β": 109.73}, "minus_measured": {"volume": 0.39, "a": 0.07, "b": 0.042, "c": 0.042, "β": -0.1}, "volume_above_measured_percent": 1.5}, {"method": "r²SCAN", "program": "our DFT code", "values": {"volume": 26.52, "a": 12.868, "b": 7.54, "c": 12.783, "β": 109.79}, "minus_measured": {"volume": 0.83, "a": 0.145, "b": 0.087, "c": 0.113, "β": -0.04}, "volume_above_measured_percent": 3.3, "vCPU_hours": 0.47, "longest_run": "Our DFT code, r²SCAN single point (22 atoms, 18 k-points, spin-polarised): 63 s on 4 vCPUs (Intel Xeon)"}, {"method": "r²SCAN", "program": "VASP 6.6.1", "values": {"volume": 26.54, "a": 12.863, "b": 7.54, "c": 12.794, "β": 109.79}, "minus_measured": {"volume": 0.85, "a": 0.14, "b": 0.087, "c": 0.124, "β": -0.04}, "volume_above_measured_percent": 3.3}, {"method": "r²SCAN", "program": "ABINIT 10.8.3", "values": {"volume": 26.5, "a": 12.859, "b": 7.535, "c": 12.788, "β": 109.78}, "minus_measured": {"volume": 0.81, "a": 0.136, "b": 0.082, "c": 0.118, "β": -0.05}, "volume_above_measured_percent": 3.2}, {"method": "r²SCAN+D3", "program": "our DFT code", "values": {"volume": 25.68, "a": 12.756, "b": 7.434, "c": 12.688, "β": 110.08}, "minus_measured": {"volume": -0.01, "a": 0.033, "b": -0.019, "c": 0.018, "β": 0.25}, "volume_above_measured_percent": 0.0, "vCPU_hours": 0.69, "longest_run": "Our DFT code, r²SCAN+D3 single point (22 atoms, 18 k-points, spin-polarised): 62 s on 4 vCPUs (Intel Xeon)"}, {"method": "r²SCAN+D4", "program": "our DFT code", "values": {"volume": 25.97, "a": 12.796, "b": 7.469, "c": 12.721, "β": 109.99}, "minus_measured": {"volume": 0.28, "a": 0.073, "b": 0.016, "c": 0.051, "β": 0.16}, "volume_above_measured_percent": 1.1, "vCPU_hours": 0.61, "longest_run": "Our DFT code, r²SCAN+D4 single point (22 atoms, 18 k-points, spin-polarised): 64 s on 4 vCPUs (Intel Xeon)"}, {"method": "r²SCAN+rVV10", "program": "our DFT code", "values": {"volume": 25.77, "a": 12.762, "b": 7.449, "c": 12.694, "β": 110.04}, "minus_measured": {"volume": 0.08, "a": 0.039, "b": -0.004, "c": 0.024, "β": 0.21}, "volume_above_measured_percent": 0.3, "vCPU_hours": 0.59, "longest_run": "Our DFT code, r²SCAN+rVV10 single point with band energies (22 atoms, 18 k-points, bands at 54 k-points): 32 s on 16 vCPUs (Intel Xeon)"}, {"method": "SCAN", "program": "VASP 6.6.1", "values": {"volume": 26.3, "a": 12.831, "b": 7.513, "c": 12.764, "β": 109.86}, "minus_measured": {"volume": 0.61, "a": 0.108, "b": 0.06, "c": 0.094, "β": 0.03}, "volume_above_measured_percent": 2.4}], "hybrid functionals": [{"method": "B3LYP", "program": "our DFT code", "values": {"volume": 28.37, "a": 13.146, "b": 7.713, "c": 13.066, "β": 109.57}, "minus_measured": {"volume": 2.68, "a": 0.423, "b": 0.26, "c": 0.396, "β": -0.26}, "volume_above_measured_percent": 10.4, "vCPU_hours": 2.1, "longest_run": "Our DFT code, B3LYP relaxation (22 atoms, 15 k-points, 7 steps): 2.9 min on 16 vCPUs (Intel Xeon)"}, {"method": "HSE06", "program": "our DFT code", "values": {"volume": 26.63, "a": 12.875, "b": 7.556, "c": 12.794, "β": 109.71}, "minus_measured": {"volume": 0.94, "a": 0.152, "b": 0.103, "c": 0.124, "β": -0.12}, "volume_above_measured_percent": 3.7, "vCPU_hours": 1.5, "longest_run": "Our DFT code, HSE06 relaxation (22 atoms, 15 k-points, 6 steps): 92 s on 16 vCPUs (AMD EPYC)"}, {"method": "HSE06", "program": "VASP 6.6.1", "values": {"volume": 26.72, "a": 12.891, "b": 7.561, "c": 12.803, "β": 109.6}, "minus_measured": {"volume": 1.03, "a": 0.168, "b": 0.108, "c": 0.133, "β": -0.23}, "volume_above_measured_percent": 4.0}, {"method": "HSE06+D3", "program": "our DFT code", "values": {"volume": 24.35, "a": 12.555, "b": 7.267, "c": 12.532, "β": 110.47}, "minus_measured": {"volume": -1.34, "a": -0.168, "b": -0.186, "c": -0.138, "β": 0.64}, "volume_above_measured_percent": -5.2, "vCPU_hours": 1.6, "longest_run": "Our DFT code, HSE06+D3 relaxation (22 atoms, 15 k-points, 7 steps): 2.2 min on 16 vCPUs (Intel Xeon)"}, {"method": "HSEsol", "program": "our DFT code", "values": {"volume": 25.5, "a": 12.69, "b": 7.449, "c": 12.626, "β": 109.91}, "minus_measured": {"volume": -0.19, "a": -0.033, "b": -0.004, "c": -0.044, "β": 0.08}, "volume_above_measured_percent": -0.7, "vCPU_hours": 6.0, "longest_run": "Our DFT code, HSEsol relaxation (22 atoms, 15 k-points, 5 steps): 15 min on 16 vCPUs (AMD EPYC)"}, {"method": "PBE0", "program": "our DFT code", "values": {"volume": 26.57, "a": 12.86, "b": 7.554, "c": 12.782, "β": 109.7}, "minus_measured": {"volume": 0.88, "a": 0.137, "b": 0.101, "c": 0.112, "β": -0.13}, "volume_above_measured_percent": 3.4, "vCPU_hours": 1.9, "longest_run": "Our DFT code, PBE0 relaxation (22 atoms, 15 k-points, 6 steps): 2.4 min on 16 vCPUs (Intel Xeon)"}, {"method": "r²SCAN0", "program": "our DFT code", "values": {"volume": 26.21, "a": 12.812, "b": 7.509, "c": 12.732, "β": 109.7}, "minus_measured": {"volume": 0.52, "a": 0.089, "b": 0.056, "c": 0.062, "β": -0.13}, "volume_above_measured_percent": 2.0, "vCPU_hours": 1.8, "longest_run": "Our DFT code, r²SCAN0 relaxation (22 atoms, 15 k-points, 7 steps): 2.1 min on 16 vCPUs (AMD EPYC)"}, {"method": "r²SCANh", "program": "our DFT code", "values": {"volume": 26.39, "a": 12.84, "b": 7.525, "c": 12.765, "β": 109.72}, "minus_measured": {"volume": 0.7, "a": 0.117, "b": 0.072, "c": 0.095, "β": -0.11}, "volume_above_measured_percent": 2.7, "vCPU_hours": 1.5, "longest_run": "Our DFT code, r²SCANh relaxation (22 atoms, 15 k-points, 6 steps): 78 s on 16 vCPUs (AMD EPYC)"}]}, "without_a_value": [{"methods": ["revTPSS in VASP"], "why": "Our set-up doesn't run it."}, {"methods": ["r²SCAN-L in VASP"], "why": "Our set-up doesn't run it."}, {"methods": ["OFR2 in VASP"], "why": "Our set-up doesn't run it."}]}